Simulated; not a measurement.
{"formula": "TiCl2", "space_group": "P-3m1", "property": "formation and cohesive energy", "units": {"formation energy": "eV per atom", "cohesive energy": "eV per atom"}, "notes": ["A measured enthalpy of formation is usually for about 298 K, and from the elements in their standard states. It includes zero-point motion and the heat that the compound and its elements take up from 0 K, which a calculated formation energy leaves out.", "The measured volume is a single paper's, mostly at room temperature, and other papers' can differ from it by 1 or 2%.", "The starting structure is a calculated one from the Materials Project, with 3 atoms in the primitive cell.", "The ground states with a U are in r²SCAN+U+rVV10 (U = 1.4 eV on Ti).", "Each ground state has the lowest of a few collinear magnetic orders, which needn't be the real crystal's.", "A method without structure_from relaxed the crystal itself. Its time sums all of its runs on this crystal, with any search of magnetic orders. A method with structure_from starts from that ground state, whose runs its time leaves out, and so does one with relaxed_again_from, which then relaxes the crystal by its own method. Runs on elements and free atoms, which many crystals share, are mostly left out too. Machines differ, so like runs' times can differ severalfold. K-points are counted before symmetry."], "notes_on_several_methods": [{"methods": ["PBE", "optB86b-vdW", "optB88-vdW", "PBE+D3", "revPBE+D3", "rVV10"], "note": "The ground state's runs didn't search the filling of the open d or f shell, so a state of lower energy, perhaps with a gap, may have been missed."}], "caution": "Some of these results are doubtful; see the notes after them.", "measured": [{"quantity": "enthalpy of formation", "value": -1.781, "conditions": "give or take 0.022, at 298.15 K, by calorimetry, taken here to be of the form with space group P-3m1", "source": "assessed by Kirby et al., Journal of Physical and Chemical Reference Data, 1986"}, {"quantity": "cohesive energy", "value": 4.25, "conditions": "as an enthalpy, which we made from the first enthalpy of formation above and the elements' measured enthalpies of atomisation at 298 K", "source": "for the elements, Cox et al., CODATA Key Values for Thermodynamics, 1989", "remark": "Vibrations, and the free atoms' spin–orbit coupling, usually put such a value below the cohesive energy that is calculated without them, most of all with light or with heavy elements."}], "calculated": {"learned potentials": [{"method": "MACE-MPA-0 (a learned potential that was trained on PBE), at its own relaxed structure and not DFT's", "program": "UPET 0.3.1; MACE 0.3.16; ASE 3.30", "values": {"formation energy": -1.454}, "minus_measured": {"formation energy": 0.327}, "vCPU_hours": 0.36, "longest_run": "The learned potentials MACE-MPA-0, PET-MAD, PET-OMat and PET-OMATPES, relaxation in each (46 atoms): 47 s on 4 vCPUs (Intel Xeon)", "time_is_shared_with": ["PET-OMATPES"]}, {"method": "PET-OMATPES (a learned potential that was trained on r²SCAN), at its own relaxed structure and not DFT's", "program": "UPET 0.3.1; MACE 0.3.16; ASE 3.30", "values": {"formation energy": -1.741}, "minus_measured": {"formation energy": 0.04}, "vCPU_hours": 0.36, "longest_run": "The learned potentials MACE-MPA-0, PET-MAD, PET-OMat and PET-OMATPES, relaxation in each (46 atoms): 47 s on 4 vCPUs (Intel Xeon)", "time_is_shared_with": ["MACE-MPA-0"]}], "the local density approximation": [{"method": "LDA", "program": "our DFT code", "notes": ["Its PAW files were made for PBE, and in tests two programs' LDA formation energies typically differed by 0.01 eV per atom, and by 0.02 in oxides."], "values": {"formation energy": -1.746}, "minus_measured": {"formation energy": 0.035}, "volume_above_measured_percent": -16.0, "magnetic_order": "none", "vCPU_hours": 0.12, "longest_run": "Our DFT code, LDA relaxation (3 atoms, 4,356 k-points, 5 steps): 17 s on 4 vCPUs (AMD EPYC)"}], "GGAs": [{"method": "BLYP", "program": "our DFT code", "caution": "Some of these results are doubtful; see the notes after them.", "values": {"formation energy": -1.517}, "minus_measured": {"formation energy": 0.264}, "volume_above_measured_percent": 105.4, "magnetic_order": "antiferromagnetic", "vCPU_hours": 1.7, "longest_run": "Our DFT code, BLYP relaxation (6 atoms, 150 k-points, spin-polarised, cell with vacuum, 10 steps): 65 s on 16 vCPUs (Intel Xeon)", "notes_on_the_results": {"notes": ["Its layers, chains or molecules are all but unbound in this functional, so its volume probably depends on where the relaxation stopped."]}}, {"method": "PBE", "program": "VASP 6.6.1", "values": {"formation energy": -1.468}, "minus_measured": {"formation energy": 0.313}, "volume_above_measured_percent": 12.9, "magnetic_order": "antiferromagnetic"}, {"method": "PBE", "program": "our DFT code", "values": {"formation energy": -1.476}, "minus_measured": {"formation energy": 0.305}, "volume_above_measured_percent": 13.7, "magnetic_order": "antiferromagnetic", "vCPU_hours": 3.7, "longest_run": "Our DFT code, PBE relaxation (6 atoms, 252 k-points, spin-polarised, 20 steps): 3.0 min on 16 vCPUs (AMD EPYC)"}, {"method": "PBEsol", "program": "our DFT code", "values": {"formation energy": -1.558}, "minus_measured": {"formation energy": 0.223}, "volume_above_measured_percent": -5.8, "magnetic_order": "none", "vCPU_hours": 0.17, "longest_run": "Our DFT code, PBEsol relaxation (3 atoms, 864 k-points, 8 steps): 16 s on 4 vCPUs (Intel Xeon)"}, {"method": "PBEsol", "program": "VASP 6.6.1", "values": {"formation energy": -1.55}, "minus_measured": {"formation energy": 0.231}, "volume_above_measured_percent": -5.5, "magnetic_order": "none"}, {"method": "revPBE", "program": "our DFT code", "caution": "Some of these results are doubtful; see the notes after them.", "values": {"formation energy": -1.386}, "minus_measured": {"formation energy": 0.395}, "volume_above_measured_percent": 38.9, "magnetic_order": "antiferromagnetic, undecided", "vCPU_hours": 1.6, "longest_run": "Our DFT code, revPBE relaxation (12 atoms, 120 k-points, spin-polarised, 12 steps): 38 s on 16 vCPUs (Intel Xeon)", "notes_on_the_results": {"notes": ["Its relaxed structure has space group P2/c.", "Its layers, chains or molecules are all but unbound in this functional, so its volume probably depends on where the relaxation stopped."]}}, {"method": "RPBE", "program": "our DFT code", "values": {"formation energy": -1.391}, "minus_measured": {"formation energy": 0.39}, "volume_above_measured_percent": 28.3, "magnetic_order": "antiferromagnetic, undecided", "vCPU_hours": 1.2, "longest_run": "Our DFT code, RPBE relaxation (12 atoms, 108 k-points, spin-polarised, 21 steps): 31 s on 16 vCPUs (AMD EPYC)", "notes_on_the_results": {"notes": ["Its relaxed structure has space group P2/c."]}}], "GGAs with dispersion forces": [{"method": "BEEF-vdW", "program": "VASP 6.6.1", "values": {"formation energy": -1.566}, "minus_measured": {"formation energy": 0.215}, "volume_above_measured_percent": 10.1, "magnetic_order": "antiferromagnetic, undecided"}, {"method": "optB86b-vdW", "program": "VASP 6.6.1", "values": {"formation energy": -1.663}, "minus_measured": {"formation energy": 0.118}, "volume_above_measured_percent": -8.8, "magnetic_order": "antiferromagnetic"}, {"method": "optB88-vdW", "program": "VASP 6.6.1", "values": {"formation energy": -1.702}, "minus_measured": {"formation energy": 0.079}, "volume_above_measured_percent": -4.6, "magnetic_order": "antiferromagnetic"}, {"method": "PBE+D3", "program": "our DFT code", "values": {"formation energy": -1.543}, "minus_measured": {"formation energy": 0.238}, "volume_above_measured_percent": -10.9, "magnetic_order": "antiferromagnetic, undecided", "vCPU_hours": 2.6, "longest_run": "Our DFT code, PBE+D3 relaxation (6 atoms, 792 k-points, spin-polarised, 7 steps): 4.1 min on 16 vCPUs (AMD EPYC)"}, {"method": "rev-vdW-DF2", "program": "VASP 6.6.1", "values": {"formation energy": -1.625}, "minus_measured": {"formation energy": 0.156}, "volume_above_measured_percent": -10.6, "magnetic_order": "none"}, {"method": "revPBE+D3", "program": "our DFT code", "values": {"formation energy": -1.513}, "minus_measured": {"formation energy": 0.268}, "volume_above_measured_percent": -10.5, "magnetic_order": "antiferromagnetic", "vCPU_hours": 1.4, "longest_run": "Our DFT code, revPBE+D3 single point with band energies (12 atoms, 1,188 k-points, bands at 288 k-points, spin-polarised): 50 s on 16 vCPUs (Intel Xeon)"}, {"method": "rVV10", "program": "VASP 6.6.1", "values": {"formation energy": -1.634}, "minus_measured": {"formation energy": 0.147}, "volume_above_measured_percent": -2.6, "magnetic_order": "antiferromagnetic"}, {"method": "vdW-DF-cx", "program": "VASP 6.6.1", "values": {"formation energy": -1.631}, "minus_measured": {"formation energy": 0.15}, "volume_above_measured_percent": -11.2, "magnetic_order": "none"}, {"method": "vdW-DF2", "program": "VASP 6.6.1", "caution": "Some of these results are doubtful; see the notes after them.", "values": {"formation energy": -1.716}, "minus_measured": {"formation energy": 0.065}, "volume_above_measured_percent": 10.2, "magnetic_order": "antiferromagnetic, undecided"}, {"method": "vdW-DF3-opt2", "program": "VASP 6.6.1", "values": {"formation energy": -1.66}, "minus_measured": {"formation energy": 0.121}, "volume_above_measured_percent": -11.7, "magnetic_order": "none"}, {"method": "BEEF-vdW, with its ensemble's spread", "program": "VASP 6.6.1", "relaxed_again_from": "r²SCAN+U+rVV10", "magnetic_order_of_its_ground_state": "antiferromagnetic, undecided", "uncertainty_of_the_calculation": {"formation energy": 0.24}, "caution": "Some of these results are doubtful; see the notes after them.", "values": {"formation energy": -1.566}, "minus_measured": {"formation energy": 0.215}}], "meta-GGAs": [{"method": "LAK", "program": "VASP 6.6.1", "notes": ["Its formation energy is from ω-Ti (space group P6/mmm, ferrimagnetic in LAK, unlike the real metal; LAK puts this form 16 meV per atom lower than hcp Ti) and Cl₂ molecules."], "caution": "Some of these results are doubtful; see the notes after them.", "values": {"formation energy": -1.901}, "minus_measured": {"formation energy": -0.12}, "volume_above_measured_percent": 8.2, "magnetic_order": "antiferromagnetic, undecided"}, {"method": "MS2", "program": "VASP 6.6.1", "values": {"formation energy": -1.71}, "minus_measured": {"formation energy": 0.071}, "volume_above_measured_percent": 13.3, "magnetic_order": "antiferromagnetic, undecided"}, {"method": "r²SCAN", "program": "our DFT code", "notes": ["Its formation energy is from ω-Ti (space group P6/mmm, lower in r²SCAN than its usual form) and Cl₂ molecules."], "values": {"formation energy": -1.803, "cohesive energy": 4.23}, "minus_measured": {"formation energy": -0.022, "cohesive energy": -0.02}, "volume_above_measured_percent": 7.6, "magnetic_order": "antiferromagnetic, undecided", "vCPU_hours": 0.45, "longest_run": "Our DFT code, r²SCAN relaxation (3 atoms, 726 k-points, spin-polarised, 12 steps): 24 s on 4 vCPUs (AMD EPYC)"}, {"method": "r²SCAN", "program": "VASP 6.6.1", "notes": ["Its formation energy is from ω-Ti (space group P6/mmm, lower in r²SCAN than its usual form) and Cl₂ molecules."], "values": {"formation energy": -1.803, "cohesive energy": 4.21}, "minus_measured": {"formation energy": -0.022, "cohesive energy": -0.04}, "volume_above_measured_percent": 7.5, "magnetic_order": "antiferromagnetic, undecided"}, {"method": "r²SCAN+D3", "program": "our DFT code", "values": {"formation energy": -1.833}, "minus_measured": {"formation energy": -0.052}, "volume_above_measured_percent": 0.8, "magnetic_order": "antiferromagnetic, undecided", "vCPU_hours": 0.6, "longest_run": "Our DFT code, r²SCAN+D3 relaxation (3 atoms, 726 k-points, spin-polarised, 12 steps): 28 s on 4 vCPUs (Intel Xeon)"}, {"method": "r²SCAN+D4", "program": "our DFT code", "values": {"formation energy": -1.855}, "minus_measured": {"formation energy": -0.074}, "volume_above_measured_percent": 3.4, "magnetic_order": "antiferromagnetic, undecided", "vCPU_hours": 0.75, "longest_run": "Our DFT code, r²SCAN+D4 relaxation (12 atoms, 200 k-points, spin-polarised, 2 steps): 44 s on 16 vCPUs (Intel Xeon)"}, {"method": "r²SCAN+rVV10", "program": "our DFT code", "notes": ["Its formation energy is from ω-Ti (space group P6/mmm, lower in r²SCAN+rVV10 than its usual form) and Cl₂ molecules."], "values": {"formation energy": -1.863, "cohesive energy": 4.38}, "minus_measured": {"formation energy": -0.082, "cohesive energy": 0.13}, "volume_above_measured_percent": 0.8, "magnetic_order": "antiferromagnetic, undecided", "vCPU_hours": 0.68, "longest_run": "Our DFT code, r²SCAN+rVV10 relaxation (3 atoms, 243 k-points, spin-polarised, 8 steps): 19 s on 4 vCPUs (AMD EPYC)"}, {"method": "SCAN", "program": "VASP 6.6.1", "notes": ["Its formation energy is from ω-Ti (space group P6/mmm, ferrimagnetic in SCAN, unlike the real metal; SCAN puts this form 27 meV per atom lower than hcp Ti) and Cl₂ molecules."], "values": {"formation energy": -1.825}, "minus_measured": {"formation energy": -0.044}, "volume_above_measured_percent": 6.7, "magnetic_order": "antiferromagnetic, undecided"}], "functionals with a Hubbard U": [{"method": "r²SCAN+U+rVV10", "program": "our DFT code", "is_fitted_to_such_measurements": true, "notes": ["The reference energies of O₂, F₂, Cl₂ and each metal with a U, and most values of U, were fitted to measured formation enthalpies, which may have included this crystal's."], "caution": "Some of these results are doubtful; see the notes after them.", "values": {"formation energy": -1.882}, "minus_measured": {"formation energy": -0.101}, "volume_above_measured_percent": 6.7, "magnetic_order": "antiferromagnetic, undecided", "vCPU_hours": 0.47, "longest_run": "Our DFT code, r²SCAN+U+rVV10 search for the lowest filling of the orbitals (3 atoms, 75 k-points, spin-polarised, light settings): 27 s on 4 vCPUs (AMD EPYC)"}], "hybrid functionals": [{"method": "HSE06", "program": "our DFT code", "values": {"formation energy": -1.835}, "minus_measured": {"formation energy": -0.054}, "volume_above_measured_percent": 24.3, "magnetic_order": "antiferromagnetic, undecided", "vCPU_hours": 1.6, "longest_run": "Our DFT code, HSE06 relaxation (6 atoms, 72 k-points, spin-polarised, 9 steps): 63 s on 16 vCPUs (Intel Xeon)", "notes_on_the_results": {"notes": ["Its formation energy is from ω-Ti (space group P6/mmm, ferrimagnetic in the lowest state that our search found in HSE06, unlike the real metal; HSE06 puts this form 38 meV per atom lower than hcp Ti) and Cl₂ molecules."]}}, {"method": "HSE06+D3", "program": "our DFT code", "caution": "Some of these results are doubtful; see the notes after them.", "values": {"formation energy": -1.845}, "minus_measured": {"formation energy": -0.064}, "volume_above_measured_percent": 0.1, "magnetic_order": "antiferromagnetic, undecided", "vCPU_hours": 1.9, "longest_run": "Our DFT code, HSE06+D3 single point (12 atoms, 36 k-points, spin-polarised): 87 s on 16 vCPUs (AMD EPYC)", "notes_on_the_results": {"notes": ["Its formation energy is from ω-Ti (space group P6/mmm, ferrimagnetic in the lowest state that our search found in HSE06+D3, unlike the real metal; HSE06+D3 puts this form 37 meV per atom lower than hcp Ti) and Cl₂ molecules."]}}, {"method": "HSEsol", "program": "our DFT code", "values": {"formation energy": -1.832}, "minus_measured": {"formation energy": -0.051}, "volume_above_measured_percent": 10.7, "magnetic_order": "antiferromagnetic, undecided", "vCPU_hours": 7.1, "longest_run": "Our DFT code, HSEsol relaxation (3 atoms, 144 k-points, spin-polarised, 9 steps): 11 min on 16 vCPUs (Intel Xeon)", "notes_on_the_results": {"notes": ["Its formation energy is from ω-Ti (space group P6/mmm, ferrimagnetic in the lowest state that our search found in HSEsol, unlike the real metal; HSEsol puts this form 27 meV per atom lower than hcp Ti) and Cl₂ molecules."]}}, {"method": "r²SCAN0", "program": "our DFT code", "values": {"formation energy": -2.11}, "minus_measured": {"formation energy": -0.329}, "volume_above_measured_percent": 12.9, "magnetic_order": "antiferromagnetic, undecided", "vCPU_hours": 2.5, "longest_run": "Our DFT code, r²SCAN0 relaxation (6 atoms, 72 k-points, spin-polarised, 5 steps): 1.9 min on 16 vCPUs (AMD EPYC)", "notes_on_the_results": {"notes": ["Its formation energy is from ω-Ti (space group P6/mmm, ferrimagnetic in the lowest state that our search found in r²SCAN0, unlike the real metal; r²SCAN0 puts this form 99 meV per atom lower than hcp Ti) and Cl₂ molecules."]}}], "the RPA": [{"method": "RPA", "program": "VASP 6.6.1", "structure_from": "r²SCAN+U+rVV10", "magnetic_order_of_its_ground_state": "antiferromagnetic, undecided", "qualified_as": {"formation energy": "from hcp Ti and Cl₂ molecules"}, "uncertainty_of_the_calculation": {"formation energy": 0.04, "cohesive energy": 0.21}, "notes": ["In our tests on six magnetic compounds with O, S or F and no f element, VASP's RPA missed the measured formation enthalpies by 0.05 eV per atom on average (r²SCAN by 0.08), and bound NiO 0.12 too weakly.", "The RPA's orbitals, r²SCAN's and not PBEsol's, were chosen here partly because they matched measured energies and volumes slightly better, in tests that may have included this crystal."], "caution": "Some of these results are doubtful; see the notes after them.", "values": {"formation energy": -1.66, "cohesive energy": 3.97}, "minus_measured": {"formation energy": 0.12, "cohesive energy": -0.28}}]}, "without_a_value": [{"methods": ["AM05 in VASP"], "why": "It ran, and gave no value of this that we count. Its report says: Elemental Cl couldn't be calculated in AM05, so there is no formation energy."}, {"methods": ["revTPSS in VASP"], "why": "It gave no result. The electrons settled in another state when the bands were calculated."}, {"methods": ["r²SCAN-L in VASP"], "why": "It gave no result. The electrons did not reach self-consistency."}, {"methods": ["OFR2 in VASP"], "why": "Our set-up doesn't run it."}, {"methods": ["AFQMC on cohesion"], "why": "Our set-up doesn't run it: As it's set up here, AFQMC walks closed shells at one k-point, so it takes only an insulator without moments, and this crystal isn't one."}, {"methods": ["diffusion Monte Carlo on cohesion"], "why": "Our set-up doesn't run it: As it's set up here, diffusion Monte Carlo takes only an insulator without moments, and this crystal isn't one."}], "notes_on_the_results": {"notes_on_several_methods": [{"methods": ["BLYP", "vdW-DF2", "BEEF-vdW, with its ensemble's spread", "LAK", "r²SCAN+U+rVV10", "HSE06+D3", "RPA"], "note": "Its relaxation moved far from the starting structure, so its bonding may differ from the real crystal's."}]}}